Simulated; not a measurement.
{"formula": "CeIn3", "space_group": "Pm-3m", "property": "magnetic order and moments", "units": {"spin moment of Ce": "μB"}, "notes": ["A real order can be non-collinear, or repeat over a longer distance than any of the few arrangements that are calculated.", "An ordered moment that is measured by neutrons includes the orbital part, and in an antiferromagnet is lowered by zero-point fluctuations of the spins, while a calculated one is the spin within a sphere.", "An atom's calculated moment is the spin within a sphere whose radius is about 0.4 of its shortest bond. That isn't what is measured: in an ionic crystal it leaves out part of the ion's spin, a tenth in one test. So no difference from a measured moment is worked out.", "A calculated order is given here only by its sort, so an antiferromagnetic one may have another pattern than the measured one.", "The measured volume is a single paper's, mostly at room temperature, and other papers' can differ from it by 1 or 2%.", "A ground state's magnetic order is among collinear orders.", "A ground state's spin moment of Ce is of the spin within an atomic sphere.", "A hybrid's magnetic order is among a few collinear orders from r²SCAN's search.", "The starting structure is a measured one from the Crystallography Open Database, with 4 atoms in the primitive cell.", "Each ground state has the lowest of a few collinear magnetic orders, which needn't be the real crystal's.", "A method without structure_from relaxed the crystal itself. Its time sums all of its runs on this crystal, with any search of magnetic orders. A method with structure_from starts from that ground state, whose runs its time leaves out, and so does one with relaxed_again_from, which then relaxes the crystal by its own method. Runs on elements and free atoms, which many crystals share, are mostly left out too. Machines differ, so like runs' times can differ severalfold. K-points are counted before symmetry."], "measured": [{"quantity": "magnetic order", "value": "antiferromagnetic", "conditions": "k = (1/2, 1/2, 1/2), at 1.8 K, by elastic neutron scattering, on coaligned single crystals", "source": "Simeth et al., arXiv:2208.02211, 2022"}, {"quantity": "ordered moment of Ce", "value": 0.5, "source": "quoted by Knafo et al., arXiv:cond-mat/0302487, 2003", "remark": "In Ce the orbital moment opposes the spin and is often the larger, so the measured moment can't be compared with a calculated spin, and any nearness of the two is chance."}], "calculated": {"the local density approximation": [{"method": "LDA", "program": "our DFT code", "qualified_as": {"magnetic order": "undecided"}, "values": {"magnetic order": "antiferromagnetic", "spin moment of Ce": 0.54}, "volume_above_measured_percent": -7.4, "vCPU_hours": 0.8, "longest_run": "Our DFT code, LDA single point (8 atoms, 1,728 k-points, spin-polarised): 1.7 min on 16 vCPUs (Intel Xeon)"}], "GGAs": [{"method": "AM05", "program": "VASP 6.6.1", "qualified_as": {"magnetic order": "undecided"}, "values": {"magnetic order": "antiferromagnetic", "spin moment of Ce": 0.63}, "volume_above_measured_percent": -4.2}, {"method": "BLYP", "program": "our DFT code", "qualified_as": {"magnetic order": "undecided"}, "values": {"magnetic order": "antiferromagnetic", "spin moment of Ce": 0.97}, "volume_above_measured_percent": 10.6, "vCPU_hours": 0.78, "longest_run": "Our DFT code, BLYP relaxation (4 atoms, 2,048 k-points, spin-polarised, 3 steps): 64 s on 16 vCPUs (Intel Xeon)"}, {"method": "PBE", "program": "VASP 6.6.1", "values": {"magnetic order": "antiferromagnetic", "spin moment of Ce": 0.8}, "volume_above_measured_percent": 1.7}, {"method": "PBE", "program": "our DFT code", "values": {"magnetic order": "antiferromagnetic", "spin moment of Ce": 0.79}, "volume_above_measured_percent": 1.6, "vCPU_hours": 0.61, "longest_run": "Our DFT code, PBE single point with band energies (8 atoms, 1,024 k-points, bands at 121 k-points, spin-polarised): 71 s on 16 vCPUs (Intel Xeon)"}, {"method": "PBEsol", "program": "our DFT code", "values": {"magnetic order": "antiferromagnetic", "spin moment of Ce": 0.65}, "volume_above_measured_percent": -4.3, "vCPU_hours": 0.28, "longest_run": "Our DFT code, PBEsol single point (8 atoms, 1,000 k-points, spin-polarised): 38 s on 4 vCPUs (AMD EPYC)"}, {"method": "PBEsol", "program": "VASP 6.6.1", "values": {"magnetic order": "antiferromagnetic", "spin moment of Ce": 0.66}, "volume_above_measured_percent": -4.3}, {"method": "revPBE", "program": "our DFT code", "values": {"magnetic order": "antiferromagnetic", "spin moment of Ce": 0.83}, "volume_above_measured_percent": 4.4, "vCPU_hours": 0.95, "longest_run": "Our DFT code, revPBE single point (8 atoms, 250 k-points, spin-polarised, light settings): 77 s on 16 vCPUs (Intel Xeon)"}, {"method": "RPBE", "program": "our DFT code", "values": {"magnetic order": "antiferromagnetic", "spin moment of Ce": 0.85}, "volume_above_measured_percent": 5.6, "vCPU_hours": 0.44, "longest_run": "Our DFT code, RPBE single point with band energies (8 atoms, 1,024 k-points, bands at 121 k-points, spin-polarised): 34 s on 16 vCPUs (AMD EPYC)"}], "GGAs with dispersion forces": [{"method": "BEEF-vdW", "program": "VASP 6.6.1", "values": {"magnetic order": "antiferromagnetic", "spin moment of Ce": 1.01}, "volume_above_measured_percent": 5.1}, {"method": "optB86b-vdW", "program": "VASP 6.6.1", "values": {"magnetic order": "antiferromagnetic", "spin moment of Ce": 0.8}, "volume_above_measured_percent": -1.4}, {"method": "optB88-vdW", "program": "VASP 6.6.1", "values": {"magnetic order": "antiferromagnetic", "spin moment of Ce": 0.87}, "volume_above_measured_percent": 1.4}, {"method": "PBE+D3", "program": "our DFT code", "values": {"magnetic order": "antiferromagnetic", "spin moment of Ce": 0.72}, "volume_above_measured_percent": -2.8, "vCPU_hours": 0.44, "longest_run": "Our DFT code, PBE+D3 relaxation (4 atoms, 2,000 k-points, spin-polarised, 4 steps): 75 s on 4 vCPUs (Intel Xeon)"}, {"method": "rev-vdW-DF2", "program": "VASP 6.6.1", "values": {"magnetic order": "antiferromagnetic", "spin moment of Ce": 0.81}, "volume_above_measured_percent": -0.8}, {"method": "revPBE+D3", "program": "our DFT code", "values": {"magnetic order": "antiferromagnetic", "spin moment of Ce": 0.72}, "volume_above_measured_percent": -4.0, "vCPU_hours": 0.26, "longest_run": "Our DFT code, revPBE+D3 single point (8 atoms, 1,000 k-points, spin-polarised): 41 s on 4 vCPUs (AMD EPYC)"}, {"method": "rVV10", "program": "VASP 6.6.1", "values": {"magnetic order": "antiferromagnetic", "spin moment of Ce": 0.82}, "volume_above_measured_percent": 3.8}, {"method": "vdW-DF-cx", "program": "VASP 6.6.1", "values": {"magnetic order": "antiferromagnetic", "spin moment of Ce": 0.76}, "volume_above_measured_percent": -3.4}, {"method": "vdW-DF3-opt2", "program": "VASP 6.6.1", "values": {"magnetic order": "antiferromagnetic", "spin moment of Ce": 0.8}, "volume_above_measured_percent": -1.4}], "meta-GGAs": [{"method": "LAK", "program": "VASP 6.6.1", "qualified_as": {"magnetic order": "undecided"}, "caution": "Some of these results are doubtful; see the notes after them.", "values": {"magnetic order": "antiferromagnetic", "spin moment of Ce": 1.07}, "volume_above_measured_percent": 9.0, "notes_on_the_results": {"notes": ["The order that is lowest in the list has no final run to set against this one, so the pattern of the opposed spins is in doubt.", "In our runs on such 4f spins, the parallel order and the best opposed one mostly lie within a few meV, so a difference this large probably comes from another filling of the 4f orbitals. It isn't counted as a coupling of the spins, and the order is in doubt."]}}, {"method": "revTPSS", "program": "VASP 6.6.1", "values": {"magnetic order": "antiferromagnetic", "spin moment of Ce": 0.77}, "volume_above_measured_percent": -4.4}, {"method": "r²SCAN", "program": "our DFT code", "values": {"magnetic order": "antiferromagnetic", "spin moment of Ce": 0.96}, "volume_above_measured_percent": 0.4, "vCPU_hours": 0.83, "longest_run": "Our DFT code, r²SCAN single point (8 atoms, 432 k-points, spin-polarised): 99 s on 4 vCPUs (AMD EPYC)"}, {"method": "r²SCAN", "program": "VASP 6.6.1", "qualified_as": {"magnetic order": "undecided"}, "caution": "Some of these results are doubtful; see the notes after them.", "values": {"magnetic order": "antiferromagnetic", "spin moment of Ce": 0.98}, "volume_above_measured_percent": 0.6, "notes_on_the_results": {"notes": ["In our runs on such 4f spins, the parallel order and the best opposed one mostly lie within a few meV, so a difference this large probably comes from another filling of the 4f orbitals. It isn't counted as a coupling of the spins, and the order is in doubt."]}}, {"method": "r²SCAN+D3", "program": "our DFT code", "values": {"magnetic order": "antiferromagnetic", "spin moment of Ce": 0.94}, "volume_above_measured_percent": -1.7, "vCPU_hours": 0.96, "longest_run": "Our DFT code, r²SCAN+D3 single point (8 atoms, 432 k-points, spin-polarised): 74 s on 4 vCPUs (AMD EPYC)"}, {"method": "r²SCAN+D4", "program": "our DFT code", "values": {"magnetic order": "antiferromagnetic", "spin moment of Ce": 0.95}, "volume_above_measured_percent": -0.8, "vCPU_hours": 0.85, "longest_run": "Our DFT code, r²SCAN+D4 single point (8 atoms, 432 k-points, spin-polarised): 82 s on 4 vCPUs (AMD EPYC)"}, {"method": "r²SCAN+rVV10", "program": "our DFT code", "values": {"magnetic order": "antiferromagnetic", "spin moment of Ce": 0.93}, "volume_above_measured_percent": -1.6, "vCPU_hours": 0.92, "longest_run": "Our DFT code, r²SCAN+rVV10 relaxation (8 atoms, 432 k-points, spin-polarised, 4 steps): 44 s on 16 vCPUs (Intel Xeon)"}, {"method": "SCAN", "program": "VASP 6.6.1", "values": {"magnetic order": "antiferromagnetic", "spin moment of Ce": 0.96}, "volume_above_measured_percent": -1.0}], "hybrid functionals": [{"method": "B3LYP", "program": "our DFT code", "values": {"magnetic order": "antiferromagnetic", "spin moment of Ce": 1.02}, "volume_above_measured_percent": 8.4, "vCPU_hours": 11, "longest_run": "Our DFT code, B3LYP single point (8 atoms, 128 k-points, spin-polarised): 9.4 min on 16 vCPUs (Intel Xeon)"}, {"method": "HSE06", "program": "our DFT code", "qualified_as": {"magnetic order": "undecided"}, "values": {"magnetic order": "antiferromagnetic", "spin moment of Ce": 1.02}, "volume_above_measured_percent": 2.3, "vCPU_hours": 12, "longest_run": "Our DFT code, HSE06 relaxation (8 atoms, 128 k-points, spin-polarised, 4 steps): 18 min on 16 vCPUs (Intel Xeon)"}, {"method": "HSE06+D3", "program": "our DFT code", "qualified_as": {"magnetic order": "undecided"}, "values": {"magnetic order": "antiferromagnetic", "spin moment of Ce": 1.0}, "volume_above_measured_percent": -4.2, "vCPU_hours": 8.6, "longest_run": "Our DFT code, HSE06+D3 single point (8 atoms, 128 k-points, spin-polarised): 9.4 min on 16 vCPUs (Intel Xeon)"}, {"method": "HSEsol", "program": "our DFT code", "qualified_as": {"magnetic order": "undecided"}, "values": {"magnetic order": "antiferromagnetic", "spin moment of Ce": 1.0}, "volume_above_measured_percent": -1.5, "vCPU_hours": 9.3, "longest_run": "Our DFT code, HSEsol single point (8 atoms, 128 k-points, spin-polarised): 8.5 min on 16 vCPUs (Intel Xeon)"}, {"method": "PBE0", "program": "our DFT code", "qualified_as": {"magnetic order": "undecided"}, "values": {"magnetic order": "antiferromagnetic", "spin moment of Ce": 1.02}, "volume_above_measured_percent": 2.0, "vCPU_hours": 14, "longest_run": "Our DFT code, PBE0 relaxation (8 atoms, 128 k-points, spin-polarised, 4 steps): 20 min on 16 vCPUs (Intel Xeon)"}, {"method": "r²SCANh", "program": "our DFT code", "qualified_as": {"magnetic order": "undecided"}, "values": {"magnetic order": "antiferromagnetic", "spin moment of Ce": 1.02}, "volume_above_measured_percent": 1.6, "vCPU_hours": 12, "longest_run": "Our DFT code, r²SCANh relaxation (8 atoms, 128 k-points, spin-polarised, 4 steps): 15 min on 16 vCPUs (Intel Xeon)"}]}, "without_a_value": [{"methods": ["r²SCAN0 in our DFT code"], "why": "It gave no result. The electrons lost their state as the crystal relaxed in r²SCAN0."}, {"methods": ["vdW-DF2 in VASP", "MS2 in VASP"], "why": "It gave no result. The electrons settled in another state when the bands were calculated."}, {"methods": ["r²SCAN in ABINIT"], "why": "Our set-up doesn't run it."}, {"methods": ["r²SCAN-L in VASP"], "why": "Our set-up doesn't run it."}, {"methods": ["OFR2 in VASP"], "why": "Our set-up doesn't run it."}]}